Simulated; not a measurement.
{"formula": "BiO(IO3)", "space_group": "Pca2_1", "property": "cell", "units": {"volume": "Å³ per atom", "a": "Å", "b": "Å", "c": "Å"}, "notes": ["The measured volume is a single paper's, mostly at room temperature, and other papers' can differ from it by 1 or 2%.", "A calculated cell leaves out zero-point and thermal expansion, unless its method names them.", "The starting structure is a measured one from the Crystallography Open Database, with 24 atoms in the primitive cell.", "A method without structure_from relaxed the crystal itself. Its time sums all of its runs on this crystal, with any search of magnetic orders. A method with structure_from starts from that ground state, whose runs its time leaves out, and so does one with relaxed_again_from, which then relaxes the crystal by its own method. Runs on elements and free atoms, which many crystals share, are mostly left out too. Machines differ, so like runs' times can differ severalfold. K-points are counted before symmetry."], "measured": [{"quantity": "volume", "value": 14.96, "conditions": "at an unlisted temperature", "source": "Nguyen et al., Journal of the American Chemical Society, 2011; COD 4106584"}, {"quantity": "a", "value": 5.658, "conditions": "at an unlisted temperature", "source": "Nguyen et al., Journal of the American Chemical Society, 2011; COD 4106584"}, {"quantity": "b", "value": 11.039, "conditions": "at an unlisted temperature", "source": "Nguyen et al., Journal of the American Chemical Society, 2011; COD 4106584"}, {"quantity": "c", "value": 5.748, "conditions": "at an unlisted temperature", "source": "Nguyen et al., Journal of the American Chemical Society, 2011; COD 4106584"}], "calculated": {"the local density approximation": [{"method": "LDA", "program": "our DFT code", "values": {"volume": 14.03, "a": 5.519, "b": 10.875, "c": 5.611}, "minus_measured": {"volume": -0.93, "a": -0.139, "b": -0.164, "c": -0.137}, "volume_above_measured_percent": -6.2, "vCPU_hours": 0.26, "longest_run": "Our DFT code, LDA relaxation (24 atoms, 36 k-points, 9 steps): 42 s on 4 vCPUs (AMD EPYC)"}], "GGAs": [{"method": "AM05", "program": "VASP 6.6.1", "values": {"volume": 14.89, "a": 5.628, "b": 11.12, "c": 5.712}, "minus_measured": {"volume": -0.07, "a": -0.03, "b": 0.081, "c": -0.036}, "volume_above_measured_percent": -0.4}, {"method": "BLYP", "program": "our DFT code", "values": {"volume": 16.88, "a": 5.887, "b": 11.543, "c": 5.961}, "minus_measured": {"volume": 1.92, "a": 0.229, "b": 0.504, "c": 0.213}, "volume_above_measured_percent": 12.8, "vCPU_hours": 0.29, "longest_run": "Our DFT code, BLYP relaxation (24 atoms, 24 k-points, 13 steps): 59 s on 4 vCPUs (AMD EPYC)"}, {"method": "PBE", "program": "VASP 6.6.1", "values": {"volume": 15.62, "a": 5.726, "b": 11.286, "c": 5.802}, "minus_measured": {"volume": 0.66, "a": 0.068, "b": 0.247, "c": 0.054}, "volume_above_measured_percent": 4.4}, {"method": "PBE", "program": "our DFT code", "values": {"volume": 15.63, "a": 5.724, "b": 11.296, "c": 5.801}, "minus_measured": {"volume": 0.67, "a": 0.066, "b": 0.257, "c": 0.053}, "volume_above_measured_percent": 4.5, "vCPU_hours": 0.22, "longest_run": "Our DFT code, PBE relaxation (24 atoms, 24 k-points, 12 steps): 50 s on 4 vCPUs (AMD EPYC)"}, {"method": "PBEsol", "program": "our DFT code", "values": {"volume": 14.62, "a": 5.596, "b": 11.028, "c": 5.685}, "minus_measured": {"volume": -0.34, "a": -0.062, "b": -0.011, "c": -0.063}, "volume_above_measured_percent": -2.3, "vCPU_hours": 0.31, "longest_run": "Our DFT code, PBEsol relaxation (24 atoms, 24 k-points, 11 steps): 48 s on 4 vCPUs (AMD EPYC)"}, {"method": "PBEsol", "program": "VASP 6.6.1", "values": {"volume": 14.62, "a": 5.598, "b": 11.023, "c": 5.686}, "minus_measured": {"volume": -0.34, "a": -0.06, "b": -0.016, "c": -0.062}, "volume_above_measured_percent": -2.3}, {"method": "revPBE", "program": "our DFT code", "values": {"volume": 16.76, "a": 5.863, "b": 11.578, "c": 5.927}, "minus_measured": {"volume": 1.8, "a": 0.205, "b": 0.539, "c": 0.179}, "volume_above_measured_percent": 12.1, "vCPU_hours": 0.28, "longest_run": "Our DFT code, revPBE relaxation (24 atoms, 24 k-points, 13 steps): 61 s on 4 vCPUs (AMD EPYC)"}, {"method": "RPBE", "program": "our DFT code", "values": {"volume": 17.49, "a": 5.957, "b": 11.72, "c": 6.013}, "minus_measured": {"volume": 2.53, "a": 0.299, "b": 0.681, "c": 0.265}, "volume_above_measured_percent": 16.9, "vCPU_hours": 0.24, "longest_run": "Our DFT code, RPBE relaxation (24 atoms, 24 k-points, 13 steps): 65 s on 4 vCPUs (AMD EPYC)"}], "GGAs with dispersion forces": [{"method": "BEEF-vdW", "program": "VASP 6.6.1", "values": {"volume": 16.01, "a": 5.787, "b": 11.345, "c": 5.852}, "minus_measured": {"volume": 1.05, "a": 0.129, "b": 0.306, "c": 0.104}, "volume_above_measured_percent": 7.0}, {"method": "optB86b-vdW", "program": "VASP 6.6.1", "values": {"volume": 14.87, "a": 5.643, "b": 11.053, "c": 5.721}, "minus_measured": {"volume": -0.09, "a": -0.015, "b": 0.014, "c": -0.027}, "volume_above_measured_percent": -0.6}, {"method": "optB88-vdW", "program": "VASP 6.6.1", "values": {"volume": 15.09, "a": 5.673, "b": 11.106, "c": 5.75}, "minus_measured": {"volume": 0.13, "a": 0.015, "b": 0.067, "c": 0.002}, "volume_above_measured_percent": 0.9}, {"method": "PBE+D3", "program": "our DFT code", "values": {"volume": 14.97, "a": 5.65, "b": 11.1, "c": 5.73}, "minus_measured": {"volume": 0.01, "a": -0.008, "b": 0.061, "c": -0.018}, "volume_above_measured_percent": 0.1, "vCPU_hours": 0.34, "longest_run": "Our DFT code, PBE+D3 relaxation (24 atoms, 24 k-points, 9 steps): 38 s on 4 vCPUs (AMD EPYC)"}, {"method": "rev-vdW-DF2", "program": "VASP 6.6.1", "values": {"volume": 14.94, "a": 5.65, "b": 11.072, "c": 5.73}, "minus_measured": {"volume": -0.02, "a": -0.008, "b": 0.033, "c": -0.018}, "volume_above_measured_percent": -0.2}, {"method": "revPBE+D3", "program": "our DFT code", "values": {"volume": 14.96, "a": 5.656, "b": 11.079, "c": 5.731}, "minus_measured": {"volume": 0.0, "a": -0.002, "b": 0.04, "c": -0.017}, "volume_above_measured_percent": 0.0, "vCPU_hours": 0.32, "longest_run": "Our DFT code, revPBE+D3 relaxation (24 atoms, 24 k-points, 12 steps): 54 s on 4 vCPUs (AMD EPYC)"}, {"method": "rVV10", "program": "VASP 6.6.1", "values": {"volume": 15.39, "a": 5.712, "b": 11.162, "c": 5.792}, "minus_measured": {"volume": 0.43, "a": 0.054, "b": 0.123, "c": 0.044}, "volume_above_measured_percent": 2.9}, {"method": "vdW-DF-cx", "program": "VASP 6.6.1", "values": {"volume": 14.65, "a": 5.615, "b": 11.001, "c": 5.694}, "minus_measured": {"volume": -0.31, "a": -0.043, "b": -0.038, "c": -0.054}, "volume_above_measured_percent": -2.0}, {"method": "vdW-DF2", "program": "VASP 6.6.1", "values": {"volume": 16.43, "a": 5.849, "b": 11.397, "c": 5.916}, "minus_measured": {"volume": 1.47, "a": 0.191, "b": 0.358, "c": 0.168}, "volume_above_measured_percent": 9.8}, {"method": "vdW-DF3-opt2", "program": "VASP 6.6.1", "values": {"volume": 14.82, "a": 5.636, "b": 11.042, "c": 5.716}, "minus_measured": {"volume": -0.14, "a": -0.022, "b": 0.003, "c": -0.032}, "volume_above_measured_percent": -0.9}], "meta-GGAs": [{"method": "LAK", "program": "VASP 6.6.1", "values": {"volume": 15.8, "a": 5.771, "b": 11.234, "c": 5.85}, "minus_measured": {"volume": 0.84, "a": 0.113, "b": 0.195, "c": 0.102}, "volume_above_measured_percent": 5.6}, {"method": "MS2", "program": "VASP 6.6.1", "values": {"volume": 14.85, "a": 5.628, "b": 11.086, "c": 5.71}, "minus_measured": {"volume": -0.11, "a": -0.03, "b": 0.047, "c": -0.038}, "volume_above_measured_percent": -0.8}, {"method": "revTPSS", "program": "VASP 6.6.1", "values": {"volume": 14.92, "a": 5.645, "b": 11.085, "c": 5.724}, "minus_measured": {"volume": -0.04, "a": -0.013, "b": 0.046, "c": -0.024}, "volume_above_measured_percent": -0.2}, {"method": "r²SCAN", "program": "our DFT code", "values": {"volume": 15.07, "a": 5.662, "b": 11.128, "c": 5.741}, "minus_measured": {"volume": 0.11, "a": 0.004, "b": 0.089, "c": -0.007}, "volume_above_measured_percent": 0.8, "vCPU_hours": 0.4, "longest_run": "Our DFT code, r²SCAN single point (24 atoms, 24 k-points, spin-polarised): 30 s on 4 vCPUs (AMD EPYC)"}, {"method": "r²SCAN", "program": "VASP 6.6.1", "values": {"volume": 15.04, "a": 5.661, "b": 11.112, "c": 5.739}, "minus_measured": {"volume": 0.08, "a": 0.003, "b": 0.073, "c": -0.009}, "volume_above_measured_percent": 0.5}, {"method": "r²SCAN+D3", "program": "our DFT code", "values": {"volume": 14.8, "a": 5.63, "b": 11.047, "c": 5.711}, "minus_measured": {"volume": -0.16, "a": -0.028, "b": 0.008, "c": -0.037}, "volume_above_measured_percent": -1.1, "vCPU_hours": 0.52, "longest_run": "Our DFT code, r²SCAN+D3 single point (24 atoms, 24 k-points, spin-polarised): 30 s on 4 vCPUs (AMD EPYC)"}, {"method": "r²SCAN+D4", "program": "our DFT code", "values": {"volume": 14.82, "a": 5.633, "b": 11.053, "c": 5.714}, "minus_measured": {"volume": -0.14, "a": -0.025, "b": 0.014, "c": -0.034}, "volume_above_measured_percent": -0.9, "vCPU_hours": 0.46, "longest_run": "Our DFT code, r²SCAN+D4 single point (24 atoms, 24 k-points, spin-polarised): 29 s on 4 vCPUs (AMD EPYC)"}, {"method": "r²SCAN+rVV10", "program": "our DFT code", "values": {"volume": 14.71, "a": 5.621, "b": 11.016, "c": 5.702}, "minus_measured": {"volume": -0.25, "a": -0.037, "b": -0.023, "c": -0.046}, "volume_above_measured_percent": -1.7, "vCPU_hours": 0.45, "longest_run": "Our DFT code, r²SCAN+rVV10 single point (24 atoms, 24 k-points, spin-polarised): 30 s on 4 vCPUs (AMD EPYC)"}, {"method": "SCAN", "program": "VASP 6.6.1", "values": {"volume": 14.88, "a": 5.635, "b": 11.069, "c": 5.724}, "minus_measured": {"volume": -0.08, "a": -0.023, "b": 0.03, "c": -0.024}, "volume_above_measured_percent": -0.5}], "hybrid functionals": [{"method": "B3LYP", "program": "our DFT code", "values": {"volume": 16.29, "a": 5.812, "b": 11.418, "c": 5.891}, "minus_measured": {"volume": 1.33, "a": 0.154, "b": 0.379, "c": 0.143}, "volume_above_measured_percent": 8.9, "vCPU_hours": 1.2, "longest_run": "Our DFT code, B3LYP relaxation (24 atoms, 18 k-points, 9 steps): 2.0 min on 16 vCPUs (Intel Xeon)"}, {"method": "HSE06", "program": "our DFT code", "values": {"volume": 15.25, "a": 5.675, "b": 11.207, "c": 5.755}, "minus_measured": {"volume": 0.29, "a": 0.017, "b": 0.168, "c": 0.007}, "volume_above_measured_percent": 1.9, "vCPU_hours": 1.5, "longest_run": "Our DFT code, HSE06 relaxation (24 atoms, 18 k-points, 10 steps): 2.6 min on 16 vCPUs (Intel Xeon)"}, {"method": "HSE06", "program": "VASP 6.6.1", "values": {"volume": 15.13, "a": 5.663, "b": 11.152, "c": 5.748}, "minus_measured": {"volume": 0.17, "a": 0.005, "b": 0.113, "c": 0.0}, "volume_above_measured_percent": 1.1}, {"method": "HSE06+D3", "program": "our DFT code", "values": {"volume": 14.48, "a": 5.582, "b": 10.987, "c": 5.665}, "minus_measured": {"volume": -0.48, "a": -0.076, "b": -0.052, "c": -0.083}, "volume_above_measured_percent": -3.2, "vCPU_hours": 1.3, "longest_run": "Our DFT code, HSE06+D3 relaxation (24 atoms, 18 k-points, 9 steps): 2.5 min on 16 vCPUs (Intel Xeon)"}, {"method": "HSEsol", "program": "our DFT code", "values": {"volume": 14.47, "a": 5.575, "b": 11.007, "c": 5.66}, "minus_measured": {"volume": -0.49, "a": -0.083, "b": -0.032, "c": -0.088}, "volume_above_measured_percent": -3.2, "vCPU_hours": 3.5, "longest_run": "Our DFT code, HSEsol relaxation (24 atoms, 18 k-points, 8 steps): 9.3 min on 16 vCPUs (Intel Xeon)"}, {"method": "PBE0", "program": "our DFT code", "values": {"volume": 15.22, "a": 5.672, "b": 11.193, "c": 5.752}, "minus_measured": {"volume": 0.26, "a": 0.014, "b": 0.154, "c": 0.004}, "volume_above_measured_percent": 1.7, "vCPU_hours": 1.1, "longest_run": "Our DFT code, PBE0 relaxation (24 atoms, 18 k-points, 10 steps): 1.8 min on 16 vCPUs (AMD EPYC)"}, {"method": "r²SCAN0", "program": "our DFT code", "values": {"volume": 14.94, "a": 5.639, "b": 11.108, "c": 5.726}, "minus_measured": {"volume": -0.02, "a": -0.019, "b": 0.069, "c": -0.022}, "volume_above_measured_percent": -0.1, "vCPU_hours": 1.2, "longest_run": "Our DFT code, r²SCAN0 relaxation (24 atoms, 18 k-points, 11 steps): 1.7 min on 16 vCPUs (AMD EPYC)"}, {"method": "r²SCANh", "program": "our DFT code", "values": {"volume": 15.0, "a": 5.651, "b": 11.117, "c": 5.732}, "minus_measured": {"volume": 0.04, "a": -0.007, "b": 0.078, "c": -0.016}, "volume_above_measured_percent": 0.3, "vCPU_hours": 1.1, "longest_run": "Our DFT code, r²SCANh relaxation (24 atoms, 18 k-points, 9 steps): 73 s on 16 vCPUs (AMD EPYC)"}]}, "without_a_value": [{"methods": ["r²SCAN in ABINIT"]}, {"methods": ["r²SCAN-L in VASP"], "why": "Our set-up doesn't run it."}, {"methods": ["OFR2 in VASP"], "why": "Our set-up doesn't run it."}]}